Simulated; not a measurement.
{"formula": "Y3Al5O12", "space_group": "Ia-3d", "property": "thermal conductivity of the lattice", "units": {"thermal conductivity of the lattice": "W/(m K)"}, "notes": ["Defects scatter too, so a real sample's value tends to lie below a perfect crystal's.", "The starting structure is a measured one from the Crystallography Open Database, with 80 atoms in the primitive cell.", "A method without structure_from relaxed the crystal itself. Its time sums all of its runs on this crystal, with any search of magnetic orders. A method with structure_from starts from that ground state, whose runs its time leaves out, and so does one with relaxed_again_from, which then relaxes the crystal by its own method. Runs on elements and free atoms, which many crystals share, are mostly left out too. Machines differ, so like runs' times can differ severalfold. K-points are counted before symmetry."], "measured": [{"quantity": "thermal conductivity of the lattice", "value": 11.49, "conditions": "at 298 K, by laser flash, on a single crystal", "source": "Hofmeister, 2006"}], "calculated": {"other methods": [{"method": "Slack's formula on r²SCAN's elastic constants, at 300 K", "program": "dft", "structure_from": "r²SCAN", "calculation": "Christoffel's equation for sound", "notes": ["This is Slack's formula, with a Grüneisen parameter that is only guessed from Poisson's ratio. No scattering of phonons was calculated, and it is often over twofold off."], "values": {"thermal conductivity of the lattice": 7.03}, "minus_measured": {"thermal conductivity of the lattice": -4.46}, "vCPU_hours": 0.32, "longest_run": "r²SCAN relaxation in a fixed cell for the elastic constants (80 atoms, 3×3×3 k-mesh, 5 steps): 44 s on 16 vCPUs (AMD EPYC)"}]}}